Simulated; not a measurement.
{"formula": "Ba3V2O8", "space_group": "R-3m", "property": "cell", "units": {"volume": "Å³ per atom", "a": "Å", "c": "Å"}, "notes": ["The measured volume is a single paper's, mostly at room temperature, and other papers' can differ from it by 1 or 2%.", "A calculated cell leaves out zero-point and thermal expansion, unless its method names them.", "The starting structure is a measured one from the Crystallography Open Database, with 13 atoms in the primitive cell.", "The ground states with a U are in PBE+U (U = 2.4 eV on V).", "A method without structure_from relaxed the crystal itself. Its time sums all of its runs on this crystal, with any search of magnetic orders. A method with structure_from starts from that ground state, whose runs its time leaves out, and so does one with relaxed_again_from, which then relaxes the crystal by its own method. Runs on elements and free atoms, which many crystals share, are mostly left out too. Machines differ, so like runs' times can differ severalfold. K-points are counted before symmetry."], "measured": [{"quantity": "volume", "value": 15.79, "conditions": "at an unlisted temperature", "source": "Solid State Sciences 10, 370, 2008; COD 9017819"}, {"quantity": "a", "value": 5.773, "conditions": "at an unlisted temperature", "source": "Solid State Sciences 10, 370, 2008; COD 9017819"}, {"quantity": "c", "value": 21.339, "conditions": "at an unlisted temperature", "source": "Solid State Sciences 10, 370, 2008; COD 9017819"}], "calculated": {"the local density approximation": [{"method": "LDA", "program": "our DFT code", "values": {"volume": 14.88, "a": 5.652, "c": 20.977}, "minus_measured": {"volume": -0.91, "a": -0.121, "c": -0.362}, "volume_above_measured_percent": -5.8, "vCPU_hours": 0.056, "longest_run": "Our DFT code, LDA single point with band energies (13 atoms, 4×4×4 k-mesh, bands at 51 k-points): 12 s on 4 vCPUs (AMD EPYC)"}], "GGAs": [{"method": "AM05", "program": "VASP 6.6.1", "values": {"volume": 15.71, "a": 5.775, "c": 21.213}, "minus_measured": {"volume": -0.08, "a": 0.002, "c": -0.126}, "volume_above_measured_percent": -0.5}, {"method": "BLYP", "program": "our DFT code", "values": {"volume": 17.01, "a": 5.954, "c": 21.611}, "minus_measured": {"volume": 1.22, "a": 0.181, "c": 0.272}, "volume_above_measured_percent": 7.7, "vCPU_hours": 0.058, "longest_run": "Our DFT code, BLYP single point (13 atoms, 196 k-points): 13 s on 4 vCPUs (AMD EPYC)"}, {"method": "PBE", "program": "VASP 6.6.1", "values": {"volume": 16.3, "a": 5.855, "c": 21.413}, "minus_measured": {"volume": 0.51, "a": 0.082, "c": 0.074}, "volume_above_measured_percent": 3.2}, {"method": "PBE", "program": "our DFT code", "values": {"volume": 16.3, "a": 5.855, "c": 21.412}, "minus_measured": {"volume": 0.51, "a": 0.082, "c": 0.073}, "volume_above_measured_percent": 3.2, "vCPU_hours": 0.054, "longest_run": "Our DFT code, PBE single point (13 atoms, 196 k-points): 12 s on 4 vCPUs (AMD EPYC)"}, {"method": "PBEsol", "program": "our DFT code", "values": {"volume": 15.46, "a": 5.735, "c": 21.163}, "minus_measured": {"volume": -0.33, "a": -0.038, "c": -0.176}, "volume_above_measured_percent": -2.1, "vCPU_hours": 0.031, "longest_run": "Our DFT code, PBEsol single point with band energies (13 atoms, 4×4×4 k-mesh, bands at 27 k-points): 6 s on 4 vCPUs (Intel Xeon)"}, {"method": "PBEsol", "program": "VASP 6.6.1", "values": {"volume": 15.47, "a": 5.737, "c": 21.169}, "minus_measured": {"volume": -0.32, "a": -0.036, "c": -0.17}, "volume_above_measured_percent": -2.0}, {"method": "revPBE", "program": "our DFT code", "values": {"volume": 16.88, "a": 5.933, "c": 21.593}, "minus_measured": {"volume": 1.09, "a": 0.16, "c": 0.254}, "volume_above_measured_percent": 6.9, "vCPU_hours": 0.059, "longest_run": "Our DFT code, revPBE single point with band energies (13 atoms, 50 k-points, bands at 49 k-points): 13 s on 4 vCPUs (AMD EPYC)"}, {"method": "RPBE", "program": "our DFT code", "values": {"volume": 17.1, "a": 5.96, "c": 21.672}, "minus_measured": {"volume": 1.31, "a": 0.187, "c": 0.333}, "volume_above_measured_percent": 8.3, "vCPU_hours": 0.04, "longest_run": "Our DFT code, RPBE single point (13 atoms, 196 k-points): 11 s on 4 vCPUs (Intel Xeon)"}], "GGAs with dispersion forces": [{"method": "BEEF-vdW", "program": "VASP 6.6.1", "values": {"volume": 16.59, "a": 5.89, "c": 21.535}, "minus_measured": {"volume": 0.8, "a": 0.117, "c": 0.196}, "volume_above_measured_percent": 5.1}, {"method": "optB86b-vdW", "program": "VASP 6.6.1", "values": {"volume": 15.73, "a": 5.765, "c": 21.321}, "minus_measured": {"volume": -0.06, "a": -0.008, "c": -0.018}, "volume_above_measured_percent": -0.4}, {"method": "optB88-vdW", "program": "VASP 6.6.1", "values": {"volume": 15.93, "a": 5.793, "c": 21.374}, "minus_measured": {"volume": 0.14, "a": 0.02, "c": 0.035}, "volume_above_measured_percent": 0.8}, {"method": "PBE+D3", "program": "our DFT code", "values": {"volume": 15.85, "a": 5.79, "c": 21.294}, "minus_measured": {"volume": 0.06, "a": 0.017, "c": -0.045}, "volume_above_measured_percent": 0.4, "vCPU_hours": 0.054, "longest_run": "Our DFT code, PBE+D3 single point with band energies (13 atoms, 4×4×4 k-mesh, bands at 49 k-points): 11 s on 4 vCPUs (AMD EPYC)"}, {"method": "rev-vdW-DF2", "program": "VASP 6.6.1", "values": {"volume": 15.8, "a": 5.776, "c": 21.333}, "minus_measured": {"volume": 0.01, "a": 0.003, "c": -0.006}, "volume_above_measured_percent": 0.1}, {"method": "revPBE+D3", "program": "our DFT code", "values": {"volume": 15.98, "a": 5.808, "c": 21.334}, "minus_measured": {"volume": 0.19, "a": 0.035, "c": -0.005}, "volume_above_measured_percent": 1.2, "vCPU_hours": 0.061, "longest_run": "Our DFT code, revPBE+D3 single point (13 atoms, 196 k-points): 12 s on 4 vCPUs (AMD EPYC)"}, {"method": "rVV10", "program": "VASP 6.6.1", "values": {"volume": 16.15, "a": 5.822, "c": 21.459}, "minus_measured": {"volume": 0.36, "a": 0.049, "c": 0.12}, "volume_above_measured_percent": 2.3}, {"method": "vdW-DF-cx", "program": "VASP 6.6.1", "values": {"volume": 15.56, "a": 5.74, "c": 21.262}, "minus_measured": {"volume": -0.23, "a": -0.033, "c": -0.077}, "volume_above_measured_percent": -1.5}, {"method": "vdW-DF2", "program": "VASP 6.6.1", "values": {"volume": 17.05, "a": 5.945, "c": 21.727}, "minus_measured": {"volume": 1.26, "a": 0.172, "c": 0.388}, "volume_above_measured_percent": 8.0}, {"method": "vdW-DF3-opt2", "program": "VASP 6.6.1", "values": {"volume": 15.7, "a": 5.761, "c": 21.302}, "minus_measured": {"volume": -0.09, "a": -0.012, "c": -0.037}, "volume_above_measured_percent": -0.6}], "meta-GGAs": [{"method": "LAK", "program": "VASP 6.6.1", "values": {"volume": 16.3, "a": 5.845, "c": 21.493}, "minus_measured": {"volume": 0.51, "a": 0.072, "c": 0.154}, "volume_above_measured_percent": 3.2}, {"method": "MS2", "program": "VASP 6.6.1", "values": {"volume": 15.81, "a": 5.78, "c": 21.307}, "minus_measured": {"volume": 0.02, "a": 0.007, "c": -0.032}, "volume_above_measured_percent": 0.1}, {"method": "revTPSS", "program": "VASP 6.6.1", "values": {"volume": 15.83, "a": 5.778, "c": 21.359}, "minus_measured": {"volume": 0.04, "a": 0.005, "c": 0.02}, "volume_above_measured_percent": 0.3}, {"method": "r²SCAN", "program": "our DFT code", "values": {"volume": 15.89, "a": 5.79, "c": 21.344}, "minus_measured": {"volume": 0.1, "a": 0.017, "c": 0.005}, "volume_above_measured_percent": 0.6, "vCPU_hours": 0.1, "longest_run": "Our DFT code, r²SCAN single point with band energies (13 atoms, 4×4×4 k-mesh, bands at 49 k-points): 27 s on 4 vCPUs (AMD EPYC 7571)"}, {"method": "r²SCAN", "program": "VASP 6.6.1", "values": {"volume": 15.9, "a": 5.791, "c": 21.347}, "minus_measured": {"volume": 0.11, "a": 0.018, "c": 0.008}, "volume_above_measured_percent": 0.7}, {"method": "r²SCAN", "program": "ABINIT 10.8.3", "values": {"volume": 16.09, "a": 5.81, "c": 21.468}, "minus_measured": {"volume": 0.3, "a": 0.037, "c": 0.129}, "volume_above_measured_percent": 1.9}, {"method": "r²SCAN+D3", "program": "our DFT code", "values": {"volume": 15.69, "a": 5.761, "c": 21.29}, "minus_measured": {"volume": -0.1, "a": -0.012, "c": -0.049}, "volume_above_measured_percent": -0.7, "vCPU_hours": 0.067, "longest_run": "Our DFT code, r²SCAN+D3 single point with band energies (13 atoms, 4×4×4 k-mesh, bands at 49 k-points): 12 s on 4 vCPUs (AMD EPYC)"}, {"method": "r²SCAN+D4", "program": "our DFT code", "values": {"volume": 15.75, "a": 5.772, "c": 21.295}, "minus_measured": {"volume": -0.04, "a": -0.001, "c": -0.044}, "volume_above_measured_percent": -0.3, "vCPU_hours": 0.068, "longest_run": "Our DFT code, r²SCAN+D4 single point with band energies (13 atoms, 4×4×4 k-mesh, bands at 49 k-points): 12 s on 4 vCPUs (AMD EPYC)"}, {"method": "r²SCAN+rVV10", "program": "our DFT code", "values": {"volume": 15.63, "a": 5.75, "c": 21.286}, "minus_measured": {"volume": -0.16, "a": -0.023, "c": -0.053}, "volume_above_measured_percent": -1.0, "vCPU_hours": 0.1, "longest_run": "Our DFT code, r²SCAN+rVV10 relaxation (13 atoms, 50 k-points, 6 steps): 32 s on 4 vCPUs (AMD EPYC 7R43)"}, {"method": "SCAN", "program": "VASP 6.6.1", "values": {"volume": 15.79, "a": 5.777, "c": 21.311}, "minus_measured": {"volume": 0.0, "a": 0.004, "c": -0.028}, "volume_above_measured_percent": 0.0}], "functionals with a Hubbard U": [{"method": "PBE+U", "program": "our DFT code", "values": {"volume": 16.33, "a": 5.862, "c": 21.393}, "minus_measured": {"volume": 0.54, "a": 0.089, "c": 0.054}, "volume_above_measured_percent": 3.4, "vCPU_hours": 0.071, "longest_run": "Our DFT code, PBE+U single point (13 atoms, 196 k-points): 14 s on 4 vCPUs (AMD EPYC)"}], "hybrid functionals": [{"method": "B3LYP", "program": "our DFT code", "values": {"volume": 16.51, "a": 5.889, "c": 21.433}, "minus_measured": {"volume": 0.72, "a": 0.116, "c": 0.094}, "volume_above_measured_percent": 4.5, "vCPU_hours": 0.23, "longest_run": "Our DFT code, B3LYP relaxation (13 atoms, 16 k-points, 7 steps): 26 s on 16 vCPUs (AMD EPYC)"}, {"method": "HSE06", "program": "our DFT code", "values": {"volume": 15.91, "a": 5.806, "c": 21.255}, "minus_measured": {"volume": 0.12, "a": 0.033, "c": -0.084}, "volume_above_measured_percent": 0.8, "vCPU_hours": 0.31, "longest_run": "Our DFT code, HSE06 relaxation (13 atoms, 16 k-points, 6 steps): 45 s on 16 vCPUs (Intel Xeon)"}, {"method": "HSE06+D3", "program": "our DFT code", "values": {"volume": 15.32, "a": 5.72, "c": 21.093}, "minus_measured": {"volume": -0.47, "a": -0.053, "c": -0.246}, "volume_above_measured_percent": -3.0, "vCPU_hours": 0.34, "longest_run": "Our DFT code, r²SCAN+rVV10 relaxation (13 atoms, 50 k-points, 6 steps): 32 s on 4 vCPUs (AMD EPYC 7R43)"}, {"method": "HSEsol", "program": "our DFT code", "values": {"volume": 15.32, "a": 5.722, "c": 21.072}, "minus_measured": {"volume": -0.47, "a": -0.051, "c": -0.267}, "volume_above_measured_percent": -3.0, "vCPU_hours": 0.56, "longest_run": "Our DFT code, HSEsol relaxation (13 atoms, 16 k-points, 8 steps): 88 s on 16 vCPUs (AMD EPYC)"}, {"method": "PBE0", "program": "our DFT code", "values": {"volume": 15.89, "a": 5.801, "c": 21.255}, "minus_measured": {"volume": 0.1, "a": 0.028, "c": -0.084}, "volume_above_measured_percent": 0.6, "vCPU_hours": 0.25, "longest_run": "Our DFT code, PBE0 relaxation (13 atoms, 16 k-points, 6 steps): 32 s on 16 vCPUs (AMD EPYC)"}, {"method": "r²SCAN0", "program": "our DFT code", "values": {"volume": 15.68, "a": 5.767, "c": 21.227}, "minus_measured": {"volume": -0.11, "a": -0.006, "c": -0.112}, "volume_above_measured_percent": -0.7, "vCPU_hours": 0.19, "longest_run": "Our DFT code, r²SCAN relaxation (13 atoms, 50 k-points, 6 steps): 17 s on 4 vCPUs (Intel Xeon Platinum 8375C)"}, {"method": "r²SCANh", "program": "our DFT code", "values": {"volume": 15.8, "a": 5.78, "c": 21.299}, "minus_measured": {"volume": 0.01, "a": 0.007, "c": -0.04}, "volume_above_measured_percent": 0.1, "vCPU_hours": 0.2, "longest_run": "Our DFT code, r²SCANh relaxation (13 atoms, 16 k-points, 6 steps): 22 s on 16 vCPUs (Intel Xeon)"}]}, "without_a_value": [{"methods": ["r²SCAN-L in VASP"], "why": "Our set-up doesn't run it."}, {"methods": ["OFR2 in VASP"], "why": "Our set-up doesn't run it."}]}